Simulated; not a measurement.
{"formula": "BP", "space_group": "F-43m", "property": "thermal expansion", "units": {"linear thermal expansion": "10⁻⁶/K"}, "notes": ["The starting structure is a measured one from the Crystallography Open Database, with 2 atoms in the primitive cell.", "A method without structure_from relaxed the crystal itself. Its time sums all of its runs on this crystal, with any search of magnetic orders. A method with structure_from starts from that ground state, whose runs its time leaves out, and so does one with relaxed_again_from, which then relaxes the crystal by its own method. Runs on elements and free atoms, which many crystals share, are mostly left out too. Machines differ, so like runs' times can differ severalfold. K-points are counted before symmetry."], "notes_on_several_methods": [{"methods": "all", "note": "This first-order formula was chosen here over the full quasi-harmonic one because it matched measured expansions better, and this crystal may have been among those compared."}], "measured": [{"quantity": "linear thermal expansion", "value": 3.2, "conditions": "at room temperature, by x-ray and neutron diffraction, on a single crystal and a powder", "source": "Li et al., arXiv:1906.04101, 2019"}], "calculated": {"learned potentials": [{"method": "PET-MAD, quasi-harmonic to first order, on a structure that the potential relaxed and DFT didn't, at 300 K", "program": "the learned potential PET-MAD", "relaxed_again_from": "r²SCAN", "calculation": "quasi-harmonic phonons in a learned potential", "values": {"linear thermal expansion": 2.95}, "minus_measured": {"linear thermal expansion": -0.25}, "vCPU_hours": 0.066, "longest_run": "The learned potential PET-MAD, relaxation, and quasi-harmonic phonons in supercells (2-atom unit cell): 42 s on 4 vCPUs (AMD EPYC)"}, {"method": "PET-OMAD, quasi-harmonic to first order, on a structure that the potential relaxed and DFT didn't, at 300 K", "program": "the learned potential PET-OMAD", "relaxed_again_from": "r²SCAN", "calculation": "quasi-harmonic phonons in a learned potential", "values": {"linear thermal expansion": 2.95}, "minus_measured": {"linear thermal expansion": -0.25}, "vCPU_hours": 0.031, "longest_run": "The learned potential PET-OMAD, relaxation, and quasi-harmonic phonons in supercells (2-atom unit cell): 20 s on 4 vCPUs (AMD EPYC)"}, {"method": "PET-OMat, quasi-harmonic to first order, on a structure that the potential relaxed and DFT didn't, at 300 K", "program": "the learned potential PET-OMat", "relaxed_again_from": "r²SCAN", "calculation": "quasi-harmonic phonons in a learned potential", "values": {"linear thermal expansion": 3.71}, "minus_measured": {"linear thermal expansion": 0.51}, "vCPU_hours": 0.032, "longest_run": "The learned potential PET-OMat, relaxation, and quasi-harmonic phonons in supercells (2-atom unit cell): 19 s on 4 vCPUs (AMD EPYC)"}], "GGAs": [{"method": "PBEsol, quasi-harmonic to first order, at 300 K, on the crystal relaxed again in that", "program": "The DFT code; the learned potential PET-OMAD; the learned potential PET-MAD; the learned potential PET-OMat", "relaxed_again_from": "r²SCAN", "calculation": "quasi-harmonic phonons", "notes": ["Learned potentials only chose its wavevectors and screened its stability."], "values": {"linear thermal expansion": 3.02}, "minus_measured": {"linear thermal expansion": -0.18}, "vCPU_hours": 0.26, "longest_run": "PBEsol single point (8 atoms, 294 k-points): 9 s on 4 vCPUs (Intel Xeon)"}], "meta-GGAs": [{"method": "r²SCAN, quasi-harmonic to first order, at 300 K", "program": "The DFT code; the learned potential PET-OMAD; the learned potential PET-MAD; the learned potential PET-OMat", "structure_from": "r²SCAN", "calculation": "quasi-harmonic phonons", "notes": ["Learned potentials only chose its wavevectors and screened its stability."], "values": {"linear thermal expansion": 3.14}, "minus_measured": {"linear thermal expansion": -0.06}, "vCPU_hours": 0.44, "longest_run": "r²SCAN single point (8 atoms, 294 k-points): 20 s on 4 vCPUs (Intel Xeon)"}]}}